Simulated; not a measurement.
{"formula": "CeRhAs", "space_group": "Pnma", "property": "magnetic order and moments", "units": {}, "notes": ["The measured volume is a single paper's, mostly at room temperature, and other papers' can differ from it by 1 or 2%.", "The starting structure is a measured one from the Crystallography Open Database, with 12 atoms in the primitive cell.", "Each ground state has the lowest of a few collinear magnetic orders, which needn't be the real crystal's.", "A method without structure_from relaxed the crystal itself. Its time sums all of its runs on this crystal, with any search of magnetic orders. A method with structure_from starts from that ground state, whose runs its time leaves out, and so does one with relaxed_again_from, which then relaxes the crystal by its own method. Runs on elements and free atoms, which many crystals share, are mostly left out too. Machines differ, so like runs' times can differ severalfold. K-points are counted before symmetry."], "measured": [{"quantity": "magnetic order of Ce", "value": "none", "conditions": "of the Ce moments", "source": "quoted by Shimada et al., Physica B Condensed Matter, 2003"}], "calculated": {"the local density approximation": [{"method": "LDA, among collinear orders", "program": "our DFT code", "values": {"magnetic order of Ce": "none"}, "volume_above_measured_percent": -5.4, "vCPU_hours": 1.1, "longest_run": "Our DFT code, LDA single point (12 atoms, 160 k-points, spin-polarised, light settings): 2.2 min on 4 vCPUs (Intel Xeon)"}], "GGAs": [{"method": "AM05, among collinear orders", "program": "VASP 6.6.1", "values": {"magnetic order of Ce": "none"}, "volume_above_measured_percent": -5.3}, {"method": "BLYP, among collinear orders", "program": "our DFT code", "values": {"magnetic order of Ce": "none"}, "volume_above_measured_percent": 9.8, "vCPU_hours": 3.1, "longest_run": "Our DFT code, BLYP single point (12 atoms, 128 k-points, spin-polarised, light settings): 10 min on 4 vCPUs (Intel Xeon)"}, {"method": "PBE, among collinear orders", "program": "our DFT code", "values": {"magnetic order of Ce": "none"}, "volume_above_measured_percent": 1.8, "vCPU_hours": 2.9, "longest_run": "Our DFT code, PBE single point (12 atoms, 128 k-points, spin-polarised, light settings): 7.2 min on 4 vCPUs (Intel Xeon)"}, {"method": "PBEsol, among collinear orders", "program": "our DFT code", "values": {"magnetic order of Ce": "none"}, "volume_above_measured_percent": -3.5, "vCPU_hours": 1.1, "longest_run": "Our DFT code, PBEsol single point (12 atoms, 144 k-points, spin-polarised, light settings): 2.2 min on 4 vCPUs (Intel Xeon)"}, {"method": "revPBE, among collinear orders", "program": "our DFT code", "values": {"magnetic order of Ce": "none"}, "volume_above_measured_percent": 3.7, "vCPU_hours": 3.2, "longest_run": "Our DFT code, revPBE single point (12 atoms, 128 k-points, spin-polarised, light settings): 7.6 min on 4 vCPUs (Intel Xeon)"}, {"method": "RPBE, among collinear orders", "program": "our DFT code", "values": {"magnetic order of Ce": "none"}, "volume_above_measured_percent": 4.4, "vCPU_hours": 2.8, "longest_run": "Our DFT code, RPBE single point (12 atoms, 128 k-points, spin-polarised, light settings): 4.7 min on 4 vCPUs (AMD EPYC)"}], "GGAs with dispersion forces": [{"method": "optB86b-vdW, among collinear orders", "program": "VASP 6.6.1", "values": {"magnetic order of Ce": "none"}, "volume_above_measured_percent": -0.8}, {"method": "optB88-vdW, among collinear orders", "program": "VASP 6.6.1", "values": {"magnetic order of Ce": "none"}, "volume_above_measured_percent": 2.1}, {"method": "PBE+D3, among collinear orders", "program": "our DFT code", "values": {"magnetic order of Ce": "none"}, "volume_above_measured_percent": -4.6, "vCPU_hours": 3.1, "longest_run": "Our DFT code, PBE+D3 single point (12 atoms, 144 k-points, spin-polarised, light settings): 5.7 min on 4 vCPUs (Intel Xeon)"}, {"method": "rev-vdW-DF2, among collinear orders", "program": "VASP 6.6.1", "values": {"magnetic order of Ce": "none"}, "volume_above_measured_percent": -0.3}, {"method": "revPBE+D3, among collinear orders", "program": "our DFT code", "values": {"magnetic order of Ce": "none"}, "volume_above_measured_percent": -6.6, "vCPU_hours": 2.9, "longest_run": "Our DFT code, revPBE+D3 single point (12 atoms, 144 k-points, spin-polarised, light settings): 6.5 min on 4 vCPUs (Intel Xeon)"}, {"method": "rVV10, among collinear orders", "program": "VASP 6.6.1", "values": {"magnetic order of Ce": "none"}, "volume_above_measured_percent": 4.9}, {"method": "vdW-DF-cx, among collinear orders", "program": "VASP 6.6.1", "values": {"magnetic order of Ce": "none"}, "volume_above_measured_percent": -2.9}, {"method": "vdW-DF2, among collinear orders", "program": "VASP 6.6.1", "values": {"magnetic order of Ce": "antiferromagnetic"}, "volume_above_measured_percent": 14.2}, {"method": "vdW-DF3-opt2, among collinear orders", "program": "VASP 6.6.1", "values": {"magnetic order of Ce": "none"}, "volume_above_measured_percent": -0.8}], "meta-GGAs": [{"method": "MS2, among collinear orders", "program": "VASP 6.6.1", "values": {"magnetic order of Ce": "none"}, "volume_above_measured_percent": -5.2}, {"method": "OFR2, among collinear orders", "program": "VASP 6.6.1", "values": {"magnetic order of Ce": "none"}, "volume_above_measured_percent": -1.1}, {"method": "revTPSS, among collinear orders", "program": "VASP 6.6.1", "values": {"magnetic order of Ce": "none"}, "volume_above_measured_percent": -4.6}, {"method": "r²SCAN+D3, among collinear orders", "program": "our DFT code", "values": {"magnetic order of Ce": "antiferromagnetic"}, "volume_above_measured_percent": -0.5, "vCPU_hours": 20, "longest_run": "Our DFT code, r²SCAN+D3 single point (12 atoms, 144 k-points, spin-polarised, light settings): 8.5 min on 4 vCPUs (Intel Xeon)"}, {"method": "r²SCAN+D4, among collinear orders", "program": "our DFT code", "values": {"magnetic order of Ce": "antiferromagnetic"}, "volume_above_measured_percent": 0.3, "vCPU_hours": 24, "longest_run": "Our DFT code, r²SCAN+D4 relaxation (24 atoms, 192 k-points, spin-polarised, 8 steps): 25 min on 16 vCPUs (Intel Xeon)"}, {"method": "r²SCAN+rVV10, among collinear orders", "program": "our DFT code", "values": {"magnetic order of Ce": "antiferromagnetic"}, "volume_above_measured_percent": -0.1, "vCPU_hours": 22, "longest_run": "Our DFT code, r²SCAN+rVV10 relaxation (24 atoms, 192 k-points, spin-polarised, 6 steps): 9.2 min on 16 vCPUs (AMD EPYC)"}, {"method": "r²SCAN, among collinear orders", "program": "our DFT code", "values": {"magnetic order of Ce": "antiferromagnetic"}, "volume_above_measured_percent": 1.7, "vCPU_hours": 23, "longest_run": "Our DFT code, r²SCAN relaxation (24 atoms, 192 k-points, spin-polarised, 9 steps): 19 min on 16 vCPUs (AMD EPYC)"}, {"method": "SCAN, among collinear orders", "program": "VASP 6.6.1", "values": {"magnetic order of Ce": "none"}, "volume_above_measured_percent": -0.7}], "hybrid functionals": [{"method": "B3LYP, among a few collinear orders from r²SCAN's search", "program": "our DFT code", "qualified_as": {"magnetic order of Ce": "its energy against the other sort of order wasn't established"}, "values": {"magnetic order of Ce": "ferrimagnetic"}, "volume_above_measured_percent": 12.3, "vCPU_hours": 422, "longest_run": "Our DFT code, B3LYP relaxation (24 atoms, 3×3×3 k-mesh, spin-polarised, 9 steps): 5.9 h on 32 vCPUs (AMD EPYC)"}, {"method": "HSE06+D3, among a few collinear orders from r²SCAN's search", "program": "our DFT code", "qualified_as": {"magnetic order of Ce": "its energy against the other sort of order wasn't established"}, "values": {"magnetic order of Ce": "ferrimagnetic"}, "volume_above_measured_percent": 0.9, "vCPU_hours": 259, "longest_run": "Our DFT code, HSE06+D3 relaxation (24 atoms, 3×3×3 k-mesh, spin-polarised, 18 steps): 6.4 h on 32 vCPUs (AMD EPYC)", "notes_on_the_results": {"notes": ["Its relaxed structure has space group P6_3/mmc, to within 0.1 Å."]}}, {"method": "HSE06, among a few collinear orders from r²SCAN's search", "program": "our DFT code", "qualified_as": {"magnetic order of Ce": "its energy against the other sort of order wasn't established"}, "values": {"magnetic order of Ce": "ferrimagnetic"}, "volume_above_measured_percent": 7.0, "vCPU_hours": 433, "longest_run": "Our DFT code, HSE06 relaxation (24 atoms, 3×3×3 k-mesh, spin-polarised, 11 steps): 9.0 h on 32 vCPUs (AMD EPYC)", "notes_on_the_results": {"notes": ["Its relaxed structure has space group P6_3/mmc."]}}, {"method": "HSEsol, among a few collinear orders from r²SCAN's search", "program": "our DFT code", "qualified_as": {"magnetic order of Ce": "its energy against the other sort of order wasn't established"}, "values": {"magnetic order of Ce": "ferrimagnetic"}, "volume_above_measured_percent": 3.5, "vCPU_hours": 434, "longest_run": "Our DFT code, HSEsol relaxation (24 atoms, 3×3×3 k-mesh, spin-polarised, 13 steps): 8.5 h on 32 vCPUs (Intel Xeon)", "notes_on_the_results": {"notes": ["Its relaxed structure has space group P6_3/mmc, to within 0.1 Å."]}}, {"method": "PBE0, among a few collinear orders from r²SCAN's search", "program": "our DFT code", "qualified_as": {"magnetic order of Ce": "its energy against the other sort of order wasn't established"}, "values": {"magnetic order of Ce": "ferrimagnetic"}, "volume_above_measured_percent": 7.0, "vCPU_hours": 430, "longest_run": "Our DFT code, PBE0 relaxation (24 atoms, 3×3×3 k-mesh, spin-polarised, 11 steps): 5.4 h on 32 vCPUs (AMD EPYC)"}, {"method": "r²SCANh, among a few collinear orders from r²SCAN's search", "program": "our DFT code", "qualified_as": {"magnetic order of Ce": "its energy against the other sort of order wasn't established"}, "values": {"magnetic order of Ce": "ferrimagnetic"}, "volume_above_measured_percent": 6.1, "vCPU_hours": 411, "longest_run": "Our DFT code, r²SCANh relaxation (24 atoms, 3×3×3 k-mesh, spin-polarised, 13 steps): 9.5 h on 32 vCPUs (Intel Xeon)"}]}, "without_a_value": [{"methods": ["BEEF-vdW in VASP", "LAK in VASP"], "why": "It gave no result. The electrons settled in another state when the bands were calculated."}, {"methods": ["r²SCAN0 in our DFT code"], "why": "It gave no result. It was stopped before it finished."}], "notes_on_the_results": {"notes_on_several_methods": [{"methods": ["vdW-DF2, among collinear orders", "B3LYP, among a few collinear orders from r²SCAN's search", "PBE0, among a few collinear orders from r²SCAN's search", "r²SCANh, among a few collinear orders from r²SCAN's search"], "note": "Its relaxed structure has space group Cmcm."}]}}